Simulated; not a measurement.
{"formula": "LaOs4Sb12", "space_group": "Im-3", "property": "Sommerfeld coefficient", "units": {"Sommerfeld coefficient": "mJ/(mol K²)"}, "notes": ["A measured coefficient includes the enhancement of the electrons' mass by phonons and by spin fluctuations.", "A value from a ground state's bands leaves out spin–orbit coupling.", "Where a quantity has two measured values, the differences are from the first that is of the same thing as the calculation.", "The starting structure is a calculated one from the Materials Project, with 17 atoms in the primitive cell.", "A method without structure_from relaxed the crystal itself. Its time sums all of its runs on this crystal, with any search of magnetic orders. A method with structure_from starts from that ground state, whose runs its time leaves out, and so does one with relaxed_again_from, which then relaxes the crystal by its own method. Runs on elements and free atoms, which many crystals share, are mostly left out too. Machines differ, so like runs' times can differ severalfold. K-points are counted before symmetry."], "measured": [{"quantity": "Sommerfeld coefficient", "value": 54, "conditions": "below 4 K, by thermal-relaxation calorimetry, on a single crystal", "source": "Matsuhira et al., Journal of the Physical Society of Japan, 2009"}, {"quantity": "Sommerfeld coefficient", "value": 36, "conditions": "roughly, from the heat capacity", "source": "Ho et al., arXiv:cond-mat/0412713, 2004"}], "calculated": {"the local density approximation": [{"method": "LDA's bands alone, averaged over about 0.1 eV", "program": "our DFT code", "values": {"Sommerfeld coefficient": 23.5}, "minus_measured": {"Sommerfeld coefficient": -30.5}, "magnetic_order": "none", "vCPU_hours": 0.1, "longest_run": "Our DFT code, LDA single point with band energies (17 atoms, 5×5×5 k-mesh, bands at 35 k-points): 15 s on 4 vCPUs (AMD EPYC)"}], "GGAs": [{"method": "AM05's bands alone, averaged over about 0.1 eV", "program": "VASP 6.6.1", "values": {"Sommerfeld coefficient": 23.6}, "minus_measured": {"Sommerfeld coefficient": -30.4}, "magnetic_order": "none"}, {"method": "PBEsol's bands alone, averaged over about 0.1 eV", "program": "our DFT code", "values": {"Sommerfeld coefficient": 23.7}, "minus_measured": {"Sommerfeld coefficient": -30.3}, "magnetic_order": "none", "vCPU_hours": 0.11, "longest_run": "Our DFT code, PBEsol single point (17 atoms, 6×6×6 k-mesh): 15 s on 4 vCPUs (AMD EPYC)"}], "GGAs with dispersion forces": [{"method": "PBE+D3's bands alone, averaged over about 0.1 eV", "program": "our DFT code", "values": {"Sommerfeld coefficient": 23.2}, "minus_measured": {"Sommerfeld coefficient": -30.8}, "magnetic_order": "none", "vCPU_hours": 0.11, "longest_run": "Our DFT code, PBE+D3 single point (17 atoms, 5×5×5 k-mesh, spin-polarised, light settings): 19 s on 4 vCPUs (AMD EPYC)"}, {"method": "revPBE+D3's bands alone, averaged over about 0.1 eV", "program": "our DFT code", "values": {"Sommerfeld coefficient": 22.2}, "minus_measured": {"Sommerfeld coefficient": -31.8}, "magnetic_order": "none", "vCPU_hours": 0.11, "longest_run": "Our DFT code, revPBE+D3 single point with band energies (17 atoms, 5×5×5 k-mesh, bands at 35 k-points): 15 s on 4 vCPUs (AMD EPYC)"}], "meta-GGAs": [{"method": "MS2's bands alone, averaged over about 0.1 eV", "program": "VASP 6.6.1", "values": {"Sommerfeld coefficient": 21.3}, "minus_measured": {"Sommerfeld coefficient": -32.7}, "magnetic_order": "none"}, {"method": "revTPSS's bands alone, averaged over about 0.1 eV", "program": "VASP 6.6.1", "values": {"Sommerfeld coefficient": 22.1}, "minus_measured": {"Sommerfeld coefficient": -31.9}, "magnetic_order": "none"}, {"method": "r²SCAN+D4's bands alone, averaged over about 0.1 eV", "program": "our DFT code", "values": {"Sommerfeld coefficient": 22.7}, "minus_measured": {"Sommerfeld coefficient": -31.3}, "magnetic_order": "none", "vCPU_hours": 0.18, "longest_run": "Our DFT code, r²SCAN+D4 single point (17 atoms, 5×5×5 k-mesh, spin-polarised, light settings): 23 s on 4 vCPUs (AMD EPYC)"}, {"method": "r²SCAN+rVV10's bands alone, averaged over about 0.1 eV", "program": "our DFT code", "values": {"Sommerfeld coefficient": 22.6}, "minus_measured": {"Sommerfeld coefficient": -31.4}, "magnetic_order": "none", "vCPU_hours": 0.56, "longest_run": "Our DFT code, r²SCAN+rVV10 relaxation (17 atoms, 5×5×5 k-mesh, 5 steps): 40 s on 16 vCPUs (Intel Xeon)"}, {"method": "SCAN's bands alone, averaged over about 0.1 eV", "program": "VASP 6.6.1", "values": {"Sommerfeld coefficient": 22.4}, "minus_measured": {"Sommerfeld coefficient": -31.6}, "magnetic_order": "none"}]}, "without_a_value": [{"methods": ["OFR2 in VASP"], "why": "Our set-up doesn't run it."}]}